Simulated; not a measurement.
{"formula": "Ti3SiC2", "space_group": "P6_3/mmc", "property": "thermal expansion", "units": {"linear thermal expansion along c": "10⁻⁶/K", "linear thermal expansion in the basal plane": "10⁻⁶/K"}, "notes": ["The starting structure is a measured one from the Crystallography Open Database, with 12 atoms in the primitive cell.", "A method without structure_from relaxed the crystal itself. Its time sums all of its runs on this crystal, with any search of magnetic orders. A method with structure_from starts from that ground state, whose runs its time leaves out, and so does one with relaxed_again_from, which then relaxes the crystal by its own method. Runs on elements and free atoms, which many crystals share, are mostly left out too. Machines differ, so like runs' times can differ severalfold. K-points are counted before symmetry."], "notes_on_several_methods": [{"methods": "all", "note": "This first-order formula was chosen here over the full quasi-harmonic one because it matched measured expansions better, and this crystal may have been among those compared."}], "measured": [{"quantity": "linear thermal expansion along c", "value": 9.7, "conditions": "along c, from 298 to 1,273 K, by neutron diffraction, on a polycrystal", "source": "Barsoum et al., Journal of Physics and Chemistry of Solids, 1999", "remark": "Expansion usually quickens as a crystal warms, so a value that takes in higher temperatures tends to lie above the one at 300 K."}, {"quantity": "linear thermal expansion in the basal plane", "value": 8.6, "conditions": "in the basal plane, from 298 to 1,273 K, by neutron diffraction, on a polycrystal", "source": "Barsoum et al., Journal of Physics and Chemistry of Solids, 1999", "remark": "Expansion usually quickens as a crystal warms, so a value that takes in higher temperatures tends to lie above the one at 300 K."}], "calculated": {"learned potentials": [{"method": "PET-OMAD, quasi-harmonic to first order, on a structure that the potential relaxed and DFT didn't, at 300 K", "program": "the learned potential PET-OMAD", "relaxed_again_from": "r²SCAN", "calculation": "quasi-harmonic phonons in a learned potential", "values": {"linear thermal expansion along c": 6.33, "linear thermal expansion in the basal plane": 7.73}, "vCPU_hours": 0.21, "longest_run": "The learned potential PET-OMAD, relaxation, and quasi-harmonic phonons in supercells (12-atom unit cell): 3.0 min on 4 vCPUs (Intel Xeon)", "notes_on_the_results": {"notes": ["The axes are those of its cell in P6_3/mmc, with a = 3.04 and c = 17.58 Å. The values along them are very unsure: the length of our pulls alone can part two equivalent directions by 10 × 10⁻⁶/K, as it did when hcp Zr was treated as orthorhombic."]}}, {"method": "PET-OMat, quasi-harmonic to first order, on a structure that the potential relaxed and DFT didn't, at 300 K", "program": "the learned potential PET-OMat", "relaxed_again_from": "r²SCAN", "calculation": "quasi-harmonic phonons in a learned potential", "notes": ["The axes are those of its cell in P6_3/mmc, with a = 3.08 and c = 17.72 Å. The values along them are very unsure: the length of our pulls alone can part two equivalent directions by 10 × 10⁻⁶/K, as it did when hcp Zr was treated as orthorhombic. It leaves out electrons, spins, defects, melting and other changes of phase, and any anharmonicity beyond the modes' shift with strain."], "values": {"linear thermal expansion along c": 3.95, "linear thermal expansion in the basal plane": 8.62}, "vCPU_hours": 0.2, "longest_run": "The learned potential PET-OMat, relaxation, and quasi-harmonic phonons in supercells (12-atom unit cell): 2.8 min on 4 vCPUs (Intel Xeon)"}], "GGAs": [{"method": "PBEsol, quasi-harmonic to first order, at 300 K, on the crystal relaxed again in that", "program": "The DFT code; the learned potential PET-OMAD; the learned potential PET-MAD; the learned potential PET-OMat", "relaxed_again_from": "r²SCAN", "calculation": "quasi-harmonic phonons", "notes": ["Learned potentials only chose its wavevectors and screened its stability."], "values": {"linear thermal expansion along c": 7.65, "linear thermal expansion in the basal plane": 6.2}, "vCPU_hours": 7.6, "longest_run": "PBEsol single point (48 atoms, 54 k-points): 46 s on 16 vCPUs (Intel Xeon)", "notes_on_the_results": {"notes": ["The crystal is stable throughout the zone in the learned potentials PET-OMAD and PET-OMat, on structures that the potentials relaxed and DFT didn't. But in the learned potential PET-MAD, which relaxes the structure in place of DFT, the crystal has an imaginary mode of 44i cm⁻¹ at rest or under a slight strain."]}}], "meta-GGAs": [{"method": "r²SCAN, quasi-harmonic to first order, at 300 K", "program": "The DFT code; the learned potential PET-OMAD; the learned potential PET-MAD; the learned potential PET-OMat", "structure_from": "r²SCAN", "calculation": "quasi-harmonic phonons", "notes": ["Learned potentials only chose its wavevectors and screened its stability."], "values": {"linear thermal expansion along c": 7.57, "linear thermal expansion in the basal plane": 6.84}, "vCPU_hours": 17, "longest_run": "r²SCAN single point (48 atoms, 54 k-points): 1.7 min on 16 vCPUs (Intel Xeon)", "notes_on_the_results": {"notes": ["The crystal is stable throughout the zone in the learned potentials PET-OMAD and PET-OMat, on structures that the potentials relaxed and DFT didn't. But in the learned potential PET-MAD, which relaxes the structure in place of DFT, the crystal has an imaginary mode of 44i cm⁻¹ at rest or under a slight strain."]}}]}, "without_a_value": [{"methods": ["quasi-harmonic phonons in a learned potential (potential: PET-MAD), on r²SCAN"], "why": "It ran, and gave no value of this that we count. Its report says: Thermal expansion, quasi-harmonic to first order, in the learned potential PET-MAD, which learned r²SCAN: not settled, since on a structure that the potential relaxed and DFT didn't, the crystal's phonons, averaged over its pulls and pushes, have an imaginary mode of 44i cm⁻¹ at q = (0.34, 0.32, 0.12), which has 97% of its kinetic energy on Si. It may be unstable, or turn so under a slight strain, but a potential can also invent such a mode."}]}